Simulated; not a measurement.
{"formula": "SmFeO3", "space_group": "Pnma", "property": "magnetic order and moments", "units": {}, "notes": ["A real order can be non-collinear, or repeat over a longer distance than any of the few arrangements that are calculated.", "A calculated order is given here only by its sort, so an antiferromagnetic one may have another pattern than the measured one.", "The measured volume is a single paper's, mostly at room temperature, and other papers' can differ from it by 1 or 2%.", "The starting structure is a measured one from the Crystallography Open Database, with 20 atoms in the primitive cell.", "Our PAW files hold the 4f electrons of Sm in the core, as those of a trivalent ion, so its 4f moments and levels are left out unless a method treats that shell by name.", "The ground states with a U are in r²SCAN+U (U = 2.5 eV on Fe) and PBE+U (U = 3.5 eV on Fe).", "Each ground state has the lowest of a few collinear magnetic orders, which needn't be the real crystal's.", "A method without structure_from relaxed the crystal itself. Its time sums all of its runs on this crystal, with any search of magnetic orders. A method with structure_from starts from that ground state, whose runs its time leaves out, and so does one with relaxed_again_from, which then relaxes the crystal by its own method. Runs on elements and free atoms, which many crystals share, are mostly left out too. Machines differ, so like runs' times can differ severalfold. K-points are counted before symmetry."], "measured": [{"quantity": "magnetic order of Fe", "value": "antiferromagnetic", "conditions": "of the Fe moments, in a G-type pattern, at 300 K, by neutron diffraction, on a single crystal", "source": "Kuo et al., arXiv:1412.3029, 2014"}], "calculated": {"the local density approximation": [{"method": "LDA, among collinear orders", "program": "our DFT code", "notes": ["The ground state's runs didn't search the filling of the open d or f shell, so a state of lower energy, perhaps with a gap, may have been missed."], "values": {"magnetic order of Fe": "ferromagnetic"}, "volume_above_measured_percent": -10.8, "vCPU_hours": 21, "longest_run": "Our DFT code, LDA relaxation (40 atoms, 96 k-points, spin-polarised, 12 steps): 17 min on 16 vCPUs (Intel Xeon)"}], "GGAs": [{"method": "AM05, among collinear orders", "program": "VASP 6.6.1", "values": {"magnetic order of Fe": "antiferromagnetic"}, "volume_above_measured_percent": -1.9}, {"method": "BLYP, among collinear orders", "program": "our DFT code", "values": {"magnetic order of Fe": "antiferromagnetic"}, "volume_above_measured_percent": 5.6, "vCPU_hours": 7.0, "longest_run": "Our DFT code, BLYP relaxation (20 atoms, 180 k-points, spin-polarised, 16 steps): 4.6 min on 16 vCPUs (Intel Xeon)"}, {"method": "PBE, among collinear orders", "program": "VASP 6.6.1", "values": {"magnetic order of Fe": "antiferromagnetic"}, "volume_above_measured_percent": 2.0}, {"method": "PBE, among collinear orders", "program": "our DFT code", "values": {"magnetic order of Fe": "antiferromagnetic"}, "volume_above_measured_percent": 2.0, "vCPU_hours": 7.1, "longest_run": "Our DFT code, PBE relaxation (20 atoms, 420 k-points, spin-polarised, 6 steps): 4.3 min on 16 vCPUs (Intel Xeon)"}, {"method": "PBEsol, among collinear orders", "program": "our DFT code", "values": {"magnetic order of Fe": "antiferromagnetic"}, "volume_above_measured_percent": -2.2, "vCPU_hours": 13, "longest_run": "Our DFT code, PBEsol relaxation (40 atoms, 96 k-points, spin-polarised, 18 steps): 7.5 min on 16 vCPUs (AMD EPYC)"}, {"method": "PBEsol, among collinear orders", "program": "VASP 6.6.1", "values": {"magnetic order of Fe": "antiferromagnetic"}, "volume_above_measured_percent": -2.1}, {"method": "revPBE, among collinear orders", "program": "our DFT code", "qualified_as": {"magnetic order of Fe": "its energy against the other sort of order wasn't established"}, "caution": "Some of these results are doubtful; see the notes after them.", "values": {"magnetic order of Fe": "antiferromagnetic"}, "volume_above_measured_percent": 4.2, "vCPU_hours": 4.4, "longest_run": "Our DFT code, revPBE relaxation (20 atoms, 180 k-points, spin-polarised, 11 steps): 3.2 min on 16 vCPUs (AMD EPYC)", "notes_on_the_results": {"notes": ["Parallel spins stay a metal, where this order has a gap. They may have missed a filling of the orbitals that would give them one too, so the difference between the two may not be a coupling of the spins, and isn't counted as one."]}}, {"method": "RPBE, among collinear orders", "program": "our DFT code", "values": {"magnetic order of Fe": "antiferromagnetic"}, "volume_above_measured_percent": 5.0, "vCPU_hours": 4.1, "longest_run": "Our DFT code, RPBE relaxation (20 atoms, 180 k-points, spin-polarised, 12 steps): 3.8 min on 16 vCPUs (Intel Xeon)"}], "GGAs with dispersion forces": [{"method": "BEEF-vdW, among collinear orders", "program": "VASP 6.6.1", "values": {"magnetic order of Fe": "antiferromagnetic"}, "volume_above_measured_percent": 3.5}, {"method": "optB86b-vdW, among collinear orders", "program": "VASP 6.6.1", "values": {"magnetic order of Fe": "antiferromagnetic"}, "volume_above_measured_percent": -0.3}, {"method": "optB88-vdW, among collinear orders", "program": "VASP 6.6.1", "values": {"magnetic order of Fe": "antiferromagnetic"}, "volume_above_measured_percent": 1.0}, {"method": "PBE+D3, among collinear orders", "program": "our DFT code", "values": {"magnetic order of Fe": "antiferromagnetic"}, "volume_above_measured_percent": 0.1, "vCPU_hours": 5.5, "longest_run": "Our DFT code, PBE+D3 relaxation (20 atoms, 180 k-points, spin-polarised, 15 steps): 6.9 min on 16 vCPUs (Intel Xeon)"}, {"method": "rev-vdW-DF2, among collinear orders", "program": "VASP 6.6.1", "values": {"magnetic order of Fe": "antiferromagnetic"}, "volume_above_measured_percent": -0.1}, {"method": "revPBE+D3, among collinear orders", "program": "our DFT code", "values": {"magnetic order of Fe": "antiferromagnetic"}, "volume_above_measured_percent": 0.6, "vCPU_hours": 7.0, "longest_run": "Our DFT code, revPBE+D3 relaxation (20 atoms, 180 k-points, spin-polarised, 13 steps): 2.6 min on 16 vCPUs (AMD EPYC)"}, {"method": "rVV10, among collinear orders", "program": "VASP 6.6.1", "values": {"magnetic order of Fe": "antiferromagnetic"}, "volume_above_measured_percent": 3.3}, {"method": "vdW-DF-cx, among collinear orders", "program": "VASP 6.6.1", "values": {"magnetic order of Fe": "antiferromagnetic"}, "volume_above_measured_percent": -1.3}, {"method": "vdW-DF2, among collinear orders", "program": "VASP 6.6.1", "values": {"magnetic order of Fe": "antiferromagnetic"}, "volume_above_measured_percent": 7.8}, {"method": "vdW-DF3-opt2, among collinear orders", "program": "VASP 6.6.1", "values": {"magnetic order of Fe": "antiferromagnetic"}, "volume_above_measured_percent": -0.6}], "meta-GGAs": [{"method": "LAK, among collinear orders", "program": "VASP 6.6.1", "values": {"magnetic order of Fe": "antiferromagnetic"}, "volume_above_measured_percent": 2.8}, {"method": "revTPSS, among collinear orders", "program": "VASP 6.6.1", "values": {"magnetic order of Fe": "antiferromagnetic"}, "volume_above_measured_percent": 0.0}, {"method": "r²SCAN+D3, among collinear orders", "program": "our DFT code", "values": {"magnetic order of Fe": "antiferromagnetic"}, "volume_above_measured_percent": -1.0, "vCPU_hours": 2.3, "longest_run": "Our DFT code, r²SCAN+D3 single point (40 atoms, 45 k-points, spin-polarised, light settings): 38 s on 16 vCPUs (AMD EPYC)"}, {"method": "r²SCAN+D4, among collinear orders", "program": "our DFT code", "values": {"magnetic order of Fe": "antiferromagnetic"}, "volume_above_measured_percent": -0.8, "vCPU_hours": 1.8, "longest_run": "Our DFT code, r²SCAN+D4 single point with band energies (20 atoms, 180 k-points, bands at 102 k-points, spin-polarised): 30 s on 16 vCPUs (Intel Xeon)"}, {"method": "r²SCAN+rVV10, among collinear orders", "program": "our DFT code", "values": {"magnetic order of Fe": "antiferromagnetic"}, "volume_above_measured_percent": -1.1, "vCPU_hours": 2.8, "longest_run": "Our DFT code, r²SCAN+rVV10 single point (40 atoms, 48 k-points, spin-polarised, light settings): 77 s on 16 vCPUs (Intel Xeon)"}, {"method": "r²SCAN, among collinear orders", "program": "our DFT code", "values": {"magnetic order of Fe": "antiferromagnetic"}, "volume_above_measured_percent": -0.2, "vCPU_hours": 1.8, "H100_GPU_hours": 0.0021, "longest_run": "Our DFT code, r²SCAN single point (40 atoms, 36 k-points, spin-polarised, light settings): 4.1 min on 4 vCPUs (AMD EPYC 7R43)"}, {"method": "r²SCAN, among collinear orders", "program": "VASP 6.6.1", "values": {"magnetic order of Fe": "antiferromagnetic"}, "volume_above_measured_percent": -0.1}], "functionals with a Hubbard U": [{"method": "PBE+U, among collinear orders", "program": "our DFT code", "values": {"magnetic order of Fe": "antiferromagnetic"}, "volume_above_measured_percent": 3.2, "vCPU_hours": 4.8, "longest_run": "Our DFT code, PBE+U relaxation (20 atoms, 36 k-points, spin-polarised, 8 steps): 5.8 min on 16 vCPUs (Intel Xeon)"}, {"method": "r²SCAN+U, among collinear orders", "program": "our DFT code", "values": {"magnetic order of Fe": "antiferromagnetic"}, "volume_above_measured_percent": 0.5, "vCPU_hours": 1.7, "longest_run": "Our DFT code, r²SCAN+U single point (40 atoms, 18 k-points, spin-polarised, light settings): 65 s on 4 vCPUs (AMD EPYC)"}], "hybrid functionals": [{"method": "B3LYP, among a few collinear orders from r²SCAN's search", "program": "our DFT code", "values": {"magnetic order of Fe": "antiferromagnetic"}, "volume_above_measured_percent": 2.8, "vCPU_hours": 12, "H100_GPU_hours": 0.0011, "longest_run": "Our DFT code, B3LYP relaxation (20 atoms, 24 k-points, spin-polarised, 6 steps): 12 min on 16 vCPUs (Intel Xeon)"}, {"method": "HSE06+D3, among a few collinear orders from r²SCAN's search", "program": "our DFT code", "values": {"magnetic order of Fe": "antiferromagnetic"}, "volume_above_measured_percent": -2.3, "vCPU_hours": 11, "longest_run": "Our DFT code, HSE06+D3 relaxation (20 atoms, 24 k-points, spin-polarised, 6 steps): 8.9 min on 16 vCPUs (AMD EPYC)"}, {"method": "HSE06, among a few collinear orders from r²SCAN's search", "program": "our DFT code", "values": {"magnetic order of Fe": "antiferromagnetic"}, "volume_above_measured_percent": -0.2, "vCPU_hours": 12, "H100_GPU_hours": 0.0011, "longest_run": "Our DFT code, HSE06 relaxation (20 atoms, 24 k-points, spin-polarised, 5 steps): 16 min on 16 vCPUs (Intel Xeon)"}, {"method": "HSEsol, among a few collinear orders from r²SCAN's search", "program": "our DFT code", "values": {"magnetic order of Fe": "antiferromagnetic"}, "volume_above_measured_percent": -2.7, "vCPU_hours": 10, "H100_GPU_hours": 0.0011, "longest_run": "Our DFT code, HSEsol relaxation (20 atoms, 24 k-points, spin-polarised, 6 steps): 8.7 min on 16 vCPUs (AMD EPYC)"}, {"method": "PBE0, among a few collinear orders from r²SCAN's search", "program": "our DFT code", "values": {"magnetic order of Fe": "antiferromagnetic"}, "volume_above_measured_percent": -0.2, "vCPU_hours": 10, "H100_GPU_hours": 0.0011, "longest_run": "Our DFT code, PBE0 relaxation (20 atoms, 24 k-points, spin-polarised, 5 steps): 9.2 min on 16 vCPUs (Intel Xeon)"}, {"method": "r²SCAN0, among a few collinear orders from r²SCAN's search", "program": "our DFT code", "values": {"magnetic order of Fe": "antiferromagnetic"}, "volume_above_measured_percent": -1.3, "vCPU_hours": 12, "H100_GPU_hours": 0.0011, "longest_run": "Our DFT code, r²SCAN0 relaxation (20 atoms, 24 k-points, spin-polarised, 6 steps): 11 min on 16 vCPUs (AMD EPYC)"}, {"method": "r²SCANh, among a few collinear orders from r²SCAN's search", "program": "our DFT code", "values": {"magnetic order of Fe": "antiferromagnetic"}, "volume_above_measured_percent": -0.6, "vCPU_hours": 8.8, "H100_GPU_hours": 0.0011, "longest_run": "Our DFT code, r²SCANh relaxation (20 atoms, 24 k-points, spin-polarised, 4 steps): 7.3 min on 16 vCPUs (Intel Xeon)"}]}, "without_a_value": [{"methods": ["r²SCAN in ABINIT"], "why": "Our set-up doesn't run it."}, {"methods": ["SCAN in VASP"], "why": "Our set-up doesn't run it."}, {"methods": ["r²SCAN-L in VASP"], "why": "Our set-up doesn't run it."}, {"methods": ["OFR2 in VASP"], "why": "Our set-up doesn't run it."}]}